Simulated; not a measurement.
{"formula": "TiOs", "space_group": "Pm-3m", "property": "cell", "units": {"volume": "Å³ per atom", "a": "Å"}, "notes": ["The measured volume is a single paper's, mostly at room temperature, and other papers' can differ from it by 1 or 2%.", "A calculated cell leaves out zero-point and thermal expansion, unless its method names them.", "The starting structure is a measured one from the Crystallography Open Database, with 2 atoms in the primitive cell.", "A method without structure_from relaxed the crystal itself. Its time sums all of its runs on this crystal, with any search of magnetic orders. A method with structure_from starts from that ground state, whose runs its time leaves out, and so does one with relaxed_again_from, which then relaxes the crystal by its own method. Runs on elements and free atoms, which many crystals share, are mostly left out too. Machines differ, so like runs' times can differ severalfold. K-points are counted before symmetry."], "measured": [{"quantity": "volume", "value": 14.61, "conditions": "at an unlisted temperature", "source": "Russian Metallurgy, page 147, 1971; COD 1537945"}, {"quantity": "a", "value": 3.08, "conditions": "at an unlisted temperature", "source": "Russian Metallurgy, page 147, 1971; COD 1537945"}], "calculated": {"learned potentials": [{"method": "MACE-MPA-0 (a learned potential that was trained on PBE), at its own relaxed structure and not DFT's", "program": "UPET 0.3.1; MACE 0.3.16; ASE 3.30", "calculation": "a look by learned potentials", "values": {"volume": 14.76}, "minus_measured": {"volume": 0.15}, "vCPU_hours": 0.17, "longest_run": "The learned potentials MACE-MPA-0, PET-MAD, PET-OMat and PET-OMATPES, relaxation in each (2 atoms): 41 s on 4 vCPUs (AMD EPYC)", "time_is_shared_with": ["PET-MAD", "PET-OMATPES", "PET-OMat"]}, {"method": "PET-MAD (a learned potential that was trained on r²SCAN), at its own relaxed structure and not DFT's", "program": "UPET 0.3.1; MACE 0.3.16; ASE 3.30", "calculation": "a look by learned potentials", "values": {"volume": 14.74}, "minus_measured": {"volume": 0.13}, "vCPU_hours": 0.17, "longest_run": "The learned potentials MACE-MPA-0, PET-MAD, PET-OMat and PET-OMATPES, relaxation in each (2 atoms): 41 s on 4 vCPUs (AMD EPYC)", "time_is_shared_with": ["PET-OMATPES", "PET-OMat", "MACE-MPA-0"]}, {"method": "PET-OMat (a learned potential that was trained on PBE), at its own relaxed structure and not DFT's", "program": "UPET 0.3.1; MACE 0.3.16; ASE 3.30", "calculation": "a look by learned potentials", "values": {"volume": 14.83}, "minus_measured": {"volume": 0.22}, "vCPU_hours": 0.17, "longest_run": "The learned potentials MACE-MPA-0, PET-MAD, PET-OMat and PET-OMATPES, relaxation in each (2 atoms): 41 s on 4 vCPUs (AMD EPYC)", "time_is_shared_with": ["PET-MAD", "PET-OMATPES", "MACE-MPA-0"]}, {"method": "PET-OMATPES (a learned potential that was trained on r²SCAN), at its own relaxed structure and not DFT's", "program": "UPET 0.3.1; MACE 0.3.16; ASE 3.30", "calculation": "a look by learned potentials", "values": {"volume": 14.68}, "minus_measured": {"volume": 0.07}, "vCPU_hours": 0.17, "longest_run": "The learned potentials MACE-MPA-0, PET-MAD, PET-OMat and PET-OMATPES, relaxation in each (2 atoms): 41 s on 4 vCPUs (AMD EPYC)", "time_is_shared_with": ["PET-MAD", "PET-OMat", "MACE-MPA-0"]}], "the local density approximation": [{"method": "LDA", "program": "our DFT code", "values": {"volume": 14.04, "a": 3.04}, "minus_measured": {"volume": -0.57, "a": -0.04}, "volume_above_measured_percent": -3.9, "vCPU_hours": 0.046, "longest_run": "Our DFT code, LDA relaxation (2 atoms, 8,788 k-points, 4 steps): 11 s on 4 vCPUs (Intel Xeon)"}], "GGAs": [{"method": "AM05", "program": "VASP 6.6.1", "values": {"volume": 14.28, "a": 3.057}, "minus_measured": {"volume": -0.33, "a": -0.023}, "volume_above_measured_percent": -2.3}, {"method": "BLYP", "program": "our DFT code", "values": {"volume": 15.37, "a": 3.132}, "minus_measured": {"volume": 0.76, "a": 0.052}, "volume_above_measured_percent": 5.2, "vCPU_hours": 0.051, "longest_run": "Our DFT code, BLYP relaxation (2 atoms, 6,912 k-points, 4 steps): 12 s on 4 vCPUs (Intel Xeon)"}, {"method": "PBE", "program": "VASP 6.6.1", "values": {"volume": 14.81, "a": 3.094}, "minus_measured": {"volume": 0.2, "a": 0.014}, "volume_above_measured_percent": 1.4}, {"method": "PBE", "program": "our DFT code", "values": {"volume": 14.81, "a": 3.094}, "minus_measured": {"volume": 0.2, "a": 0.014}, "volume_above_measured_percent": 1.4, "vCPU_hours": 0.049, "longest_run": "Our DFT code, PBE single point with band energies (2 atoms, 1,458 k-points, bands at 231 k-points): 10 s on 4 vCPUs (Intel Xeon)"}, {"method": "PBEsol", "program": "our DFT code", "values": {"volume": 14.35, "a": 3.062}, "minus_measured": {"volume": -0.26, "a": -0.018}, "volume_above_measured_percent": -1.8, "vCPU_hours": 0.048, "longest_run": "Our DFT code, PBEsol relaxation (2 atoms, 6,750 k-points, 4 steps): 9 s on 4 vCPUs (Intel Xeon)"}, {"method": "PBEsol", "program": "VASP 6.6.1", "values": {"volume": 14.35, "a": 3.062}, "minus_measured": {"volume": -0.26, "a": -0.018}, "volume_above_measured_percent": -1.8}, {"method": "revPBE", "program": "our DFT code", "values": {"volume": 14.99, "a": 3.106}, "minus_measured": {"volume": 0.38, "a": 0.026}, "volume_above_measured_percent": 2.6, "vCPU_hours": 0.053, "longest_run": "Our DFT code, revPBE relaxation (2 atoms, 6,750 k-points, 4 steps): 11 s on 4 vCPUs (Intel Xeon)"}, {"method": "RPBE", "program": "our DFT code", "values": {"volume": 15.06, "a": 3.111}, "minus_measured": {"volume": 0.45, "a": 0.031}, "volume_above_measured_percent": 3.1, "vCPU_hours": 0.049, "longest_run": "Our DFT code, RPBE single point with band energies (2 atoms, 1,458 k-points, bands at 231 k-points): 11 s on 4 vCPUs (Intel Xeon)"}], "GGAs with dispersion forces": [{"method": "BEEF-vdW", "program": "VASP 6.6.1", "values": {"volume": 14.86, "a": 3.097}, "minus_measured": {"volume": 0.25, "a": 0.017}, "volume_above_measured_percent": 1.7}, {"method": "optB86b-vdW", "program": "VASP 6.6.1", "values": {"volume": 14.56, "a": 3.077}, "minus_measured": {"volume": -0.05, "a": -0.003}, "volume_above_measured_percent": -0.3}, {"method": "optB88-vdW", "program": "VASP 6.6.1", "values": {"volume": 14.77, "a": 3.091}, "minus_measured": {"volume": 0.16, "a": 0.011}, "volume_above_measured_percent": 1.1}, {"method": "PBE+D3", "program": "our DFT code", "values": {"volume": 14.38, "a": 3.064}, "minus_measured": {"volume": -0.23, "a": -0.016}, "volume_above_measured_percent": -1.6, "vCPU_hours": 0.044, "longest_run": "Our DFT code, PBE+D3 relaxation (2 atoms, 3,456 k-points, 5 steps): 8 s on 4 vCPUs (Intel Xeon)"}, {"method": "rev-vdW-DF2", "program": "VASP 6.6.1", "values": {"volume": 14.58, "a": 3.078}, "minus_measured": {"volume": -0.03, "a": -0.002}, "volume_above_measured_percent": -0.2}, {"method": "revPBE+D3", "program": "our DFT code", "values": {"volume": 14.18, "a": 3.049}, "minus_measured": {"volume": -0.43, "a": -0.031}, "volume_above_measured_percent": -2.9, "vCPU_hours": 0.054, "longest_run": "Our DFT code, revPBE+D3 relaxation (2 atoms, 8,788 k-points, 4 steps): 13 s on 4 vCPUs (Intel Xeon)"}, {"method": "rVV10", "program": "VASP 6.6.1", "values": {"volume": 15.11, "a": 3.115}, "minus_measured": {"volume": 0.5, "a": 0.035}, "volume_above_measured_percent": 3.4}, {"method": "vdW-DF-cx", "program": "VASP 6.6.1", "values": {"volume": 14.41, "a": 3.066}, "minus_measured": {"volume": -0.2, "a": -0.014}, "volume_above_measured_percent": -1.4}, {"method": "vdW-DF2", "program": "VASP 6.6.1", "values": {"volume": 15.71, "a": 3.156}, "minus_measured": {"volume": 1.1, "a": 0.076}, "volume_above_measured_percent": 7.6}, {"method": "vdW-DF3-opt2", "program": "VASP 6.6.1", "values": {"volume": 14.54, "a": 3.075}, "minus_measured": {"volume": -0.07, "a": -0.005}, "volume_above_measured_percent": -0.5}], "meta-GGAs": [{"method": "LAK", "program": "VASP 6.6.1", "values": {"volume": 15.03, "a": 3.109}, "minus_measured": {"volume": 0.42, "a": 0.029}, "volume_above_measured_percent": 2.9}, {"method": "MS2", "program": "VASP 6.6.1", "values": {"volume": 14.45, "a": 3.069}, "minus_measured": {"volume": -0.16, "a": -0.011}, "volume_above_measured_percent": -1.1}, {"method": "OFR2", "program": "VASP 6.6.1", "values": {"volume": 14.44, "a": 3.068}, "minus_measured": {"volume": -0.17, "a": -0.012}, "volume_above_measured_percent": -1.2}, {"method": "revTPSS", "program": "VASP 6.6.1", "values": {"volume": 14.42, "a": 3.067}, "minus_measured": {"volume": -0.19, "a": -0.013}, "volume_above_measured_percent": -1.3}, {"method": "r²SCAN", "program": "our DFT code", "values": {"volume": 14.62, "a": 3.081}, "minus_measured": {"volume": 0.01, "a": 0.001}, "volume_above_measured_percent": 0.1, "vCPU_hours": 0.063, "longest_run": "Our DFT code, r²SCAN relaxation (2 atoms, 6,750 k-points, 4 steps): 13 s on 4 vCPUs (Intel Xeon)"}, {"method": "r²SCAN", "program": "VASP 6.6.1", "values": {"volume": 14.62, "a": 3.08}, "minus_measured": {"volume": 0.01, "a": 0.0}, "volume_above_measured_percent": 0.0}, {"method": "r²SCAN", "program": "ABINIT 10.8.3", "values": {"volume": 14.67, "a": 3.085}, "minus_measured": {"volume": 0.06, "a": 0.005}, "volume_above_measured_percent": 0.4}, {"method": "r²SCAN+D3", "program": "our DFT code", "values": {"volume": 14.43, "a": 3.067}, "minus_measured": {"volume": -0.18, "a": -0.013}, "volume_above_measured_percent": -1.3, "vCPU_hours": 0.052, "longest_run": "Our DFT code, r²SCAN+D3 relaxation (2 atoms, 6,750 k-points, 4 steps): 10 s on 4 vCPUs (Intel Xeon)"}, {"method": "r²SCAN+D4", "program": "our DFT code", "values": {"volume": 14.53, "a": 3.075}, "minus_measured": {"volume": -0.08, "a": -0.005}, "volume_above_measured_percent": -0.5, "vCPU_hours": 0.057, "longest_run": "Our DFT code, r²SCAN+D4 relaxation (2 atoms, 6,750 k-points, 4 steps): 12 s on 4 vCPUs (Intel Xeon)"}, {"method": "r²SCAN+rVV10", "program": "our DFT code", "values": {"volume": 14.5, "a": 3.073}, "minus_measured": {"volume": -0.11, "a": -0.007}, "volume_above_measured_percent": -0.7, "vCPU_hours": 0.067, "longest_run": "Our DFT code, r²SCAN+rVV10 relaxation (2 atoms, 6,750 k-points, 4 steps): 12 s on 4 vCPUs (Intel Xeon)"}, {"method": "r²SCAN-L", "program": "VASP 6.6.1", "values": {"volume": 14.75, "a": 3.09}, "minus_measured": {"volume": 0.14, "a": 0.01}, "volume_above_measured_percent": 0.9}, {"method": "SCAN", "program": "VASP 6.6.1", "values": {"volume": 14.41, "a": 3.066}, "minus_measured": {"volume": -0.2, "a": -0.014}, "volume_above_measured_percent": -1.4}], "hybrid functionals": [{"method": "B3LYP", "program": "our DFT code", "values": {"volume": 14.97, "a": 3.105}, "minus_measured": {"volume": 0.36, "a": 0.025}, "volume_above_measured_percent": 2.5, "vCPU_hours": 4.2, "longest_run": "Our DFT code, B3LYP single point, with its SCF unconverged (2 atoms, 1,458 k-points, spin-polarised): 8.1 min on 16 vCPUs (Intel Xeon)"}, {"method": "HSE06", "program": "our DFT code", "values": {"volume": 14.5, "a": 3.072}, "minus_measured": {"volume": -0.11, "a": -0.008}, "volume_above_measured_percent": -0.8, "vCPU_hours": 1.5, "longest_run": "Our DFT code, HSE06 relaxation (2 atoms, 1,458 k-points, 4 steps): 2.4 min on 16 vCPUs (AMD EPYC)"}, {"method": "HSE06", "program": "VASP 6.6.1", "values": {"volume": 14.47, "a": 3.07}, "minus_measured": {"volume": -0.14, "a": -0.01}, "volume_above_measured_percent": -1.0}, {"method": "HSE06+D3", "program": "our DFT code", "values": {"volume": 13.95, "a": 3.033}, "minus_measured": {"volume": -0.66, "a": -0.047}, "volume_above_measured_percent": -4.5, "vCPU_hours": 1.1, "longest_run": "Our DFT code, HSE06+D3 relaxation (2 atoms, 1,458 k-points, 5 steps): 83 s on 16 vCPUs (AMD EPYC)"}, {"method": "HSEsol", "program": "our DFT code", "values": {"volume": 14.21, "a": 3.052}, "minus_measured": {"volume": -0.4, "a": -0.028}, "volume_above_measured_percent": -2.7, "vCPU_hours": 0.95, "longest_run": "Our DFT code, HSEsol relaxation (2 atoms, 1,458 k-points, 5 steps): 81 s on 16 vCPUs (AMD EPYC)"}, {"method": "PBE0", "program": "our DFT code", "values": {"volume": 14.51, "a": 3.073}, "minus_measured": {"volume": -0.1, "a": -0.007}, "volume_above_measured_percent": -0.7, "vCPU_hours": 1.4, "longest_run": "Our DFT code, PBE0 relaxation (2 atoms, 1,458 k-points, 4 steps): 2.6 min on 16 vCPUs (AMD EPYC)"}, {"method": "r²SCAN0", "program": "our DFT code", "values": {"volume": 14.44, "a": 3.068}, "minus_measured": {"volume": -0.17, "a": -0.012}, "volume_above_measured_percent": -1.2, "vCPU_hours": 1.2, "longest_run": "Our DFT code, r²SCAN0 relaxation (2 atoms, 1,458 k-points, 5 steps): 87 s on 16 vCPUs (AMD EPYC)"}, {"method": "r²SCANh", "program": "our DFT code", "values": {"volume": 14.55, "a": 3.076}, "minus_measured": {"volume": -0.06, "a": -0.004}, "volume_above_measured_percent": -0.4, "vCPU_hours": 0.92, "longest_run": "Our DFT code, r²SCANh relaxation (2 atoms, 1,458 k-points, 4 steps): 93 s on 16 vCPUs (Intel Xeon)"}]}}